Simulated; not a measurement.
{"formula": "SrBi2O6", "space_group": "P-31m", "property": "cell", "units": {"volume": "Å³ per atom", "a": "Å", "c": "Å"}, "notes": ["The measured volume is a single paper's, mostly at room temperature, and other papers' can differ from it by 1 or 2%.", "A calculated cell leaves out zero-point and thermal expansion, unless its method names them.", "The starting structure is a measured one from the Crystallography Open Database, with 9 atoms in the primitive cell.", "A method without structure_from relaxed the crystal itself. Its time sums all of its runs on this crystal, with any search of magnetic orders. A method with structure_from starts from that ground state, whose runs its time leaves out, and so does one with relaxed_again_from, which then relaxes the crystal by its own method. Runs on elements and free atoms, which many crystals share, are mostly left out too. Machines differ, so like runs' times can differ severalfold. K-points are counted before symmetry."], "measured": [{"quantity": "volume", "value": 15.78, "conditions": "at an unlisted temperature", "source": "Kumada et al., Journal of Asian Ceramic Societies 2, 150, 2014; COD 1544910"}, {"quantity": "a", "value": 5.541, "conditions": "at an unlisted temperature", "source": "Kumada et al., Journal of Asian Ceramic Societies 2, 150, 2014; COD 1544910"}, {"quantity": "c", "value": 5.34, "conditions": "at an unlisted temperature", "source": "Kumada et al., Journal of Asian Ceramic Societies 2, 150, 2014; COD 1544910"}], "calculated": {"the local density approximation": [{"method": "LDA", "program": "our DFT code", "values": {"volume": 15.38, "a": 5.531, "c": 5.223}, "minus_measured": {"volume": -0.4, "a": -0.01, "c": -0.117}, "volume_above_measured_percent": -2.5, "vCPU_hours": 0.032, "longest_run": "Our DFT code, LDA relaxation (9 atoms, 81 k-points, 6 steps): 6 s on 4 vCPUs (AMD EPYC)"}], "GGAs": [{"method": "AM05", "program": "VASP 6.6.1", "values": {"volume": 16.19, "a": 5.577, "c": 5.408}, "minus_measured": {"volume": 0.41, "a": 0.036, "c": 0.068}, "volume_above_measured_percent": 2.6}, {"method": "BLYP", "program": "our DFT code", "values": {"volume": 17.26, "a": 5.718, "c": 5.486}, "minus_measured": {"volume": 1.48, "a": 0.177, "c": 0.146}, "volume_above_measured_percent": 9.4, "vCPU_hours": 0.043, "longest_run": "Our DFT code, BLYP single point with band energies (9 atoms, 150 k-points, bands at 117 k-points): 8 s on 4 vCPUs (AMD EPYC)"}, {"method": "PBE", "program": "VASP 6.6.1", "values": {"volume": 16.67, "a": 5.642, "c": 5.444}, "minus_measured": {"volume": 0.89, "a": 0.101, "c": 0.104}, "volume_above_measured_percent": 5.7}, {"method": "PBE", "program": "our DFT code", "values": {"volume": 16.64, "a": 5.638, "c": 5.439}, "minus_measured": {"volume": 0.86, "a": 0.097, "c": 0.099}, "volume_above_measured_percent": 5.5, "vCPU_hours": 0.027, "longest_run": "Our DFT code, PBE relaxation (9 atoms, 80 k-points, 7 steps): 6 s on 4 vCPUs (AMD EPYC)"}, {"method": "PBEsol", "program": "our DFT code", "values": {"volume": 15.96, "a": 5.571, "c": 5.342}, "minus_measured": {"volume": 0.18, "a": 0.03, "c": 0.002}, "volume_above_measured_percent": 1.1, "vCPU_hours": 0.029, "longest_run": "Our DFT code, PBEsol relaxation (9 atoms, 80 k-points, 6 steps): 6 s on 4 vCPUs (AMD EPYC)"}, {"method": "PBEsol", "program": "VASP 6.6.1", "values": {"volume": 16.0, "a": 5.576, "c": 5.347}, "minus_measured": {"volume": 0.22, "a": 0.035, "c": 0.007}, "volume_above_measured_percent": 1.4}, {"method": "revPBE", "program": "our DFT code", "values": {"volume": 17.13, "a": 5.671, "c": 5.535}, "minus_measured": {"volume": 1.35, "a": 0.13, "c": 0.195}, "volume_above_measured_percent": 8.6, "vCPU_hours": 0.029, "longest_run": "Our DFT code, revPBE relaxation (9 atoms, 80 k-points, 6 steps): 6 s on 4 vCPUs (AMD EPYC)"}, {"method": "RPBE", "program": "our DFT code", "values": {"volume": 17.28, "a": 5.684, "c": 5.559}, "minus_measured": {"volume": 1.5, "a": 0.143, "c": 0.219}, "volume_above_measured_percent": 9.5, "vCPU_hours": 0.031, "longest_run": "Our DFT code, RPBE single point with band energies (9 atoms, 4×4×4 k-mesh, bands at 66 k-points): 7 s on 4 vCPUs (AMD EPYC)"}], "GGAs with dispersion forces": [{"method": "BEEF-vdW", "program": "VASP 6.6.1", "values": {"volume": 16.91, "a": 5.674, "c": 5.46}, "minus_measured": {"volume": 1.13, "a": 0.133, "c": 0.12}, "volume_above_measured_percent": 7.2}, {"method": "optB86b-vdW", "program": "VASP 6.6.1", "values": {"volume": 16.17, "a": 5.617, "c": 5.326}, "minus_measured": {"volume": 0.39, "a": 0.076, "c": -0.014}, "volume_above_measured_percent": 2.5}, {"method": "optB88-vdW", "program": "VASP 6.6.1", "values": {"volume": 16.31, "a": 5.644, "c": 5.323}, "minus_measured": {"volume": 0.53, "a": 0.103, "c": -0.017}, "volume_above_measured_percent": 3.4}, {"method": "PBE+D3", "program": "our DFT code", "values": {"volume": 16.16, "a": 5.614, "c": 5.329}, "minus_measured": {"volume": 0.38, "a": 0.073, "c": -0.011}, "volume_above_measured_percent": 2.4, "vCPU_hours": 0.03, "longest_run": "Our DFT code, PBE+D3 relaxation (9 atoms, 80 k-points, 6 steps): 6 s on 4 vCPUs (AMD EPYC)"}, {"method": "rev-vdW-DF2", "program": "VASP 6.6.1", "values": {"volume": 16.24, "a": 5.624, "c": 5.336}, "minus_measured": {"volume": 0.46, "a": 0.083, "c": -0.004}, "volume_above_measured_percent": 2.9}, {"method": "revPBE+D3", "program": "our DFT code", "values": {"volume": 16.2, "a": 5.621, "c": 5.328}, "minus_measured": {"volume": 0.42, "a": 0.08, "c": -0.012}, "volume_above_measured_percent": 2.7, "vCPU_hours": 0.031, "longest_run": "Our DFT code, revPBE+D3 single point with band energies (9 atoms, 80 k-points, bands at 66 k-points): 7 s on 4 vCPUs (AMD EPYC)"}, {"method": "rVV10", "program": "VASP 6.6.1", "values": {"volume": 16.54, "a": 5.69, "c": 5.31}, "minus_measured": {"volume": 0.76, "a": 0.149, "c": -0.03}, "volume_above_measured_percent": 4.9}, {"method": "vdW-DF-cx", "program": "VASP 6.6.1", "values": {"volume": 16.08, "a": 5.595, "c": 5.338}, "minus_measured": {"volume": 0.3, "a": 0.054, "c": -0.002}, "volume_above_measured_percent": 1.9}, {"method": "vdW-DF2", "program": "VASP 6.6.1", "values": {"volume": 17.36, "a": 5.778, "c": 5.405}, "minus_measured": {"volume": 1.58, "a": 0.237, "c": 0.065}, "volume_above_measured_percent": 10.1}, {"method": "vdW-DF3-opt2", "program": "VASP 6.6.1", "values": {"volume": 16.14, "a": 5.617, "c": 5.315}, "minus_measured": {"volume": 0.36, "a": 0.076, "c": -0.025}, "volume_above_measured_percent": 2.3}], "meta-GGAs": [{"method": "LAK", "program": "VASP 6.6.1", "values": {"volume": 16.29, "a": 5.631, "c": 5.34}, "minus_measured": {"volume": 0.51, "a": 0.09, "c": 0.0}, "volume_above_measured_percent": 3.3}, {"method": "MS2", "program": "VASP 6.6.1", "values": {"volume": 16.05, "a": 5.567, "c": 5.383}, "minus_measured": {"volume": 0.27, "a": 0.026, "c": 0.043}, "volume_above_measured_percent": 1.8}, {"method": "revTPSS", "program": "VASP 6.6.1", "values": {"volume": 16.35, "a": 5.595, "c": 5.426}, "minus_measured": {"volume": 0.57, "a": 0.054, "c": 0.086}, "volume_above_measured_percent": 3.6}, {"method": "r²SCAN", "program": "our DFT code", "values": {"volume": 16.04, "a": 5.571, "c": 5.369}, "minus_measured": {"volume": 0.26, "a": 0.03, "c": 0.029}, "volume_above_measured_percent": 1.6, "vCPU_hours": 0.052, "longest_run": "Our DFT code, r²SCAN relaxation (9 atoms, 80 k-points, 4 steps): 18 s on 4 vCPUs (AMD EPYC 7R43)"}, {"method": "r²SCAN", "program": "VASP 6.6.1", "values": {"volume": 16.05, "a": 5.574, "c": 5.369}, "minus_measured": {"volume": 0.27, "a": 0.033, "c": 0.029}, "volume_above_measured_percent": 1.8}, {"method": "r²SCAN", "program": "ABINIT 10.8.3", "values": {"volume": 16.04, "a": 5.575, "c": 5.363}, "minus_measured": {"volume": 0.26, "a": 0.034, "c": 0.023}, "volume_above_measured_percent": 1.7}, {"method": "r²SCAN+D3", "program": "our DFT code", "values": {"volume": 15.82, "a": 5.562, "c": 5.315}, "minus_measured": {"volume": 0.04, "a": 0.021, "c": -0.025}, "volume_above_measured_percent": 0.3, "vCPU_hours": 0.036, "longest_run": "Our DFT code, r²SCAN+D3 relaxation (9 atoms, 80 k-points, 6 steps): 6 s on 4 vCPUs (AMD EPYC)"}, {"method": "r²SCAN+D4", "program": "our DFT code", "values": {"volume": 15.85, "a": 5.563, "c": 5.322}, "minus_measured": {"volume": 0.07, "a": 0.022, "c": -0.018}, "volume_above_measured_percent": 0.4, "vCPU_hours": 0.037, "longest_run": "Our DFT code, r²SCAN+D4 relaxation (9 atoms, 80 k-points, 6 steps): 7 s on 4 vCPUs (AMD EPYC)"}, {"method": "r²SCAN+rVV10", "program": "our DFT code", "values": {"volume": 15.78, "a": 5.56, "c": 5.306}, "minus_measured": {"volume": 0.0, "a": 0.019, "c": -0.034}, "volume_above_measured_percent": 0.1, "vCPU_hours": 0.042, "longest_run": "Our DFT code, r²SCAN+rVV10 relaxation (9 atoms, 80 k-points, 6 steps): 7 s on 4 vCPUs (AMD EPYC)"}, {"method": "SCAN", "program": "VASP 6.6.1", "values": {"volume": 15.91, "a": 5.569, "c": 5.332}, "minus_measured": {"volume": 0.13, "a": 0.028, "c": -0.008}, "volume_above_measured_percent": 0.9}], "hybrid functionals": [{"method": "B3LYP", "program": "our DFT code", "values": {"volume": 16.46, "a": 5.614, "c": 5.427}, "minus_measured": {"volume": 0.68, "a": 0.073, "c": 0.087}, "volume_above_measured_percent": 4.3, "vCPU_hours": 0.22, "longest_run": "Our DFT code, B3LYP relaxation (9 atoms, 4×4×4 k-mesh, 6 steps): 22 s on 16 vCPUs (AMD EPYC)"}, {"method": "HSE06", "program": "our DFT code", "values": {"volume": 15.93, "a": 5.541, "c": 5.393}, "minus_measured": {"volume": 0.15, "a": 0.0, "c": 0.053}, "volume_above_measured_percent": 1.0, "vCPU_hours": 0.17, "H100_GPU_hours": 0.0013, "longest_run": "Our DFT code, r²SCAN relaxation (9 atoms, 80 k-points, 4 steps): 18 s on 4 vCPUs (AMD EPYC 7R43)"}, {"method": "HSE06", "program": "VASP 6.6.1", "values": {"volume": 15.98, "a": 5.546, "c": 5.399}, "minus_measured": {"volume": 0.2, "a": 0.005, "c": 0.059}, "volume_above_measured_percent": 1.3}, {"method": "HSE06+D3", "program": "our DFT code", "values": {"volume": 15.38, "a": 5.514, "c": 5.258}, "minus_measured": {"volume": -0.4, "a": -0.027, "c": -0.082}, "volume_above_measured_percent": -2.5, "vCPU_hours": 0.19, "longest_run": "Our DFT code, HSE06+D3 relaxation (9 atoms, 4×4×4 k-mesh, 6 steps): 22 s on 16 vCPUs (AMD EPYC)"}, {"method": "HSEsol", "program": "our DFT code", "values": {"volume": 15.5, "a": 5.503, "c": 5.32}, "minus_measured": {"volume": -0.28, "a": -0.038, "c": -0.02}, "volume_above_measured_percent": -1.7, "vCPU_hours": 0.41, "longest_run": "Our DFT code, HSEsol relaxation (9 atoms, 4×4×4 k-mesh, 5 steps): 63 s on 16 vCPUs (Intel Xeon)"}, {"method": "PBE0", "program": "our DFT code", "values": {"volume": 15.92, "a": 5.54, "c": 5.391}, "minus_measured": {"volume": 0.14, "a": -0.001, "c": 0.051}, "volume_above_measured_percent": 0.9, "vCPU_hours": 0.35, "longest_run": "Our DFT code, PBE0 relaxation (9 atoms, 4×4×4 k-mesh, 5 steps): 45 s on 16 vCPUs (AMD EPYC)"}, {"method": "r²SCAN0", "program": "our DFT code", "values": {"volume": 15.61, "a": 5.508, "c": 5.347}, "minus_measured": {"volume": -0.17, "a": -0.033, "c": 0.007}, "volume_above_measured_percent": -1.0, "vCPU_hours": 0.31, "longest_run": "Our DFT code, r²SCAN0 relaxation (9 atoms, 4×4×4 k-mesh, 6 steps): 43 s on 16 vCPUs (AMD EPYC)"}, {"method": "r²SCANh", "program": "our DFT code", "values": {"volume": 15.85, "a": 5.544, "c": 5.359}, "minus_measured": {"volume": 0.07, "a": 0.003, "c": 0.019}, "volume_above_measured_percent": 0.5, "vCPU_hours": 0.26, "longest_run": "Our DFT code, r²SCANh relaxation (9 atoms, 4×4×4 k-mesh, 6 steps): 22 s on 16 vCPUs (AMD EPYC)"}]}, "without_a_value": [{"methods": ["r²SCAN-L in VASP"], "why": "Our set-up doesn't run it."}, {"methods": ["OFR2 in VASP"], "why": "Our set-up doesn't run it."}]}